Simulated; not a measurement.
{"formula": "MgTi2O5", "space_group": "Cmcm", "property": "formation and cohesive energy", "units": {"formation energy": "eV per atom", "cohesive energy": "eV per atom"}, "notes": ["A measured enthalpy of formation is usually for about 298 K, and from the elements in their standard states. It includes zero-point motion and the heat that the compound and its elements take up from 0 K, which a calculated formation energy leaves out.", "The starting structure is a calculated one from the Materials Project, with 16 atoms in the primitive cell.", "Real samples have Mg and Ti partly exchanged. This is the fully ordered structure.", "A method without structure_from relaxed the crystal itself. Its time sums all of its runs on this crystal, with any search of magnetic orders. A method with structure_from starts from that ground state, whose runs its time leaves out, and so does one with relaxed_again_from, which then relaxes the crystal by its own method. Runs on elements and free atoms, which many crystals share, are mostly left out too. Machines differ, so like runs' times can differ severalfold. K-points are counted before symmetry."], "measured": [{"quantity": "enthalpy of formation", "value": -3.251, "conditions": "at room temperature, taken here to be of the form with space group Cmcm", "source": "quoted by Friedrich et al., arXiv:1811.08952, 2018"}, {"quantity": "cohesive energy", "value": 6.28, "conditions": "as an enthalpy, which we made from the first enthalpy of formation above and the elements' measured enthalpies of atomisation at 298 K", "source": "for the elements, Cox et al., CODATA Key Values for Thermodynamics, 1989", "remark": "Vibrations, and the free atoms' spin–orbit coupling, usually put such a value below the cohesive energy that is calculated without them, most of all with light or with heavy elements."}], "calculated": {"learned potentials": [{"method": "MACE-MPA-0 (a learned potential that was trained on PBE), at its own relaxed structure and not DFT's", "program": "UPET 0.3.1; MACE 0.3.16; ASE 3.30", "values": {"formation energy": -2.937}, "minus_measured": {"formation energy": 0.314}, "vCPU_hours": 0.68, "longest_run": "The learned potentials MACE-MPA-0, PET-MAD, PET-OMat and PET-OMATPES, relaxation in each (96 atoms): 93 s on 4 vCPUs (Intel Xeon)", "time_is_shared_with": ["PET-MAD", "PET-OMATPES", "PET-OMat"]}, {"method": "PET-MAD (a learned potential that was trained on r²SCAN), at its own relaxed structure and not DFT's", "program": "UPET 0.3.1; MACE 0.3.16; ASE 3.30", "values": {"formation energy": -3.283}, "minus_measured": {"formation energy": -0.032}, "vCPU_hours": 0.68, "longest_run": "The learned potentials MACE-MPA-0, PET-MAD, PET-OMat and PET-OMATPES, relaxation in each (96 atoms): 93 s on 4 vCPUs (Intel Xeon)", "time_is_shared_with": ["PET-OMATPES", "PET-OMat", "MACE-MPA-0"]}, {"method": "PET-OMat (a learned potential that was trained on PBE), at its own relaxed structure and not DFT's", "program": "UPET 0.3.1; MACE 0.3.16; ASE 3.30", "values": {"formation energy": -2.989}, "minus_measured": {"formation energy": 0.262}, "vCPU_hours": 0.68, "longest_run": "The learned potentials MACE-MPA-0, PET-MAD, PET-OMat and PET-OMATPES, relaxation in each (96 atoms): 93 s on 4 vCPUs (Intel Xeon)", "time_is_shared_with": ["PET-MAD", "PET-OMATPES", "MACE-MPA-0"]}, {"method": "PET-OMATPES (a learned potential that was trained on r²SCAN), at its own relaxed structure and not DFT's", "program": "UPET 0.3.1; MACE 0.3.16; ASE 3.30", "values": {"formation energy": -3.241}, "minus_measured": {"formation energy": 0.01}, "vCPU_hours": 0.68, "longest_run": "The learned potentials MACE-MPA-0, PET-MAD, PET-OMat and PET-OMATPES, relaxation in each (96 atoms): 93 s on 4 vCPUs (Intel Xeon)", "time_is_shared_with": ["PET-MAD", "PET-OMat", "MACE-MPA-0"]}], "the local density approximation": [{"method": "LDA", "program": "our DFT code", "notes": ["Its PAW files were made for PBE, and in tests two programs' LDA formation energies typically differed by 0.01 eV per atom, and by 0.02 in oxides."], "values": {"formation energy": -3.341}, "minus_measured": {"formation energy": -0.09}, "vCPU_hours": 0.13, "longest_run": "Our DFT code, LDA relaxation (16 atoms, 48 k-points, 7 steps): 44 s on 4 vCPUs (Intel Xeon)"}], "GGAs": [{"method": "BLYP", "program": "our DFT code", "values": {"formation energy": -3.165}, "minus_measured": {"formation energy": 0.086}, "vCPU_hours": 0.11, "longest_run": "Our DFT code, BLYP relaxation (16 atoms, 48 k-points, 10 steps): 36 s on 4 vCPUs (Intel Xeon)"}, {"method": "PBE", "program": "VASP 6.6.1", "values": {"formation energy": -3.001}, "minus_measured": {"formation energy": 0.25}}, {"method": "PBE", "program": "our DFT code", "values": {"formation energy": -2.998}, "minus_measured": {"formation energy": 0.253}, "vCPU_hours": 0.18, "longest_run": "Our DFT code, PBE relaxation (16 atoms, 48 k-points, 7 steps): 70 s on 4 vCPUs (Intel Xeon)"}, {"method": "PBEsol", "program": "our DFT code", "values": {"formation energy": -3.071}, "minus_measured": {"formation energy": 0.18}, "vCPU_hours": 0.11, "longest_run": "Our DFT code, PBEsol relaxation (16 atoms, 48 k-points, 8 steps): 26 s on 4 vCPUs (Intel Xeon)"}, {"method": "PBEsol", "program": "VASP 6.6.1", "values": {"formation energy": -3.08}, "minus_measured": {"formation energy": 0.171}}, {"method": "revPBE", "program": "our DFT code", "values": {"formation energy": -2.848}, "minus_measured": {"formation energy": 0.403}, "vCPU_hours": 0.15, "longest_run": "Our DFT code, revPBE single point with band energies (16 atoms, 48 k-points, bands at 85 k-points): 30 s on 4 vCPUs (Intel Xeon)"}, {"method": "RPBE", "program": "our DFT code", "values": {"formation energy": -2.836}, "minus_measured": {"formation energy": 0.415}, "vCPU_hours": 0.13, "longest_run": "Our DFT code, RPBE single point with band energies (16 atoms, 48 k-points, bands at 85 k-points): 33 s on 4 vCPUs (Intel Xeon)"}], "GGAs with dispersion forces": [{"method": "BEEF-vdW", "program": "VASP 6.6.1", "values": {"formation energy": -3.017}, "minus_measured": {"formation energy": 0.234}}, {"method": "optB86b-vdW", "program": "VASP 6.6.1", "values": {"formation energy": -3.185}, "minus_measured": {"formation energy": 0.066}}, {"method": "optB88-vdW", "program": "VASP 6.6.1", "values": {"formation energy": -3.284}, "minus_measured": {"formation energy": -0.033}}, {"method": "PBE+D3", "program": "our DFT code", "values": {"formation energy": -3.025}, "minus_measured": {"formation energy": 0.226}, "vCPU_hours": 0.14, "longest_run": "Our DFT code, PBE+D3 relaxation (16 atoms, 48 k-points, 6 steps): 46 s on 4 vCPUs (Intel Xeon)"}, {"method": "rev-vdW-DF2", "program": "VASP 6.6.1", "values": {"formation energy": -3.175}, "minus_measured": {"formation energy": 0.076}}, {"method": "revPBE+D3", "program": "our DFT code", "values": {"formation energy": -2.908}, "minus_measured": {"formation energy": 0.343}, "vCPU_hours": 0.14, "longest_run": "Our DFT code, revPBE+D3 relaxation (16 atoms, 48 k-points, 6 steps): 45 s on 4 vCPUs (Intel Xeon)"}, {"method": "rVV10", "program": "VASP 6.6.1", "values": {"formation energy": -3.202}, "minus_measured": {"formation energy": 0.049}}, {"method": "vdW-DF-cx", "program": "VASP 6.6.1", "values": {"formation energy": -3.123}, "minus_measured": {"formation energy": 0.128}}, {"method": "vdW-DF2", "program": "VASP 6.6.1", "values": {"formation energy": -3.347}, "minus_measured": {"formation energy": -0.096}}, {"method": "vdW-DF3-opt2", "program": "VASP 6.6.1", "values": {"formation energy": -3.209}, "minus_measured": {"formation energy": 0.042}}, {"method": "BEEF-vdW, with its ensemble's spread", "program": "VASP 6.6.1", "relaxed_again_from": "r²SCAN", "uncertainty_of_the_calculation": {"formation energy": 0.29}, "values": {"formation energy": -3.017}, "minus_measured": {"formation energy": 0.234}}], "meta-GGAs": [{"method": "LAK", "program": "VASP 6.6.1", "values": {"formation energy": -3.308}, "minus_measured": {"formation energy": -0.057}, "notes_on_the_results": {"notes": ["Its formation energy is from hcp Mg (space group P6_3/mmc), ω-Ti (space group P6/mmm, ferrimagnetic in LAK, unlike the real metal; LAK puts this form 16 meV per atom lower than hcp Ti) and O₂ molecules."]}}, {"method": "MS2", "program": "VASP 6.6.1", "values": {"formation energy": -3.13}, "minus_measured": {"formation energy": 0.121}}, {"method": "revTPSS", "program": "VASP 6.6.1", "notes": ["In our tests this functional took one or more elements, which it isn't run on, to energies that seem too low by over 0.1 eV per atom. A compound could do the same."], "values": {"formation energy": -3.032}, "minus_measured": {"formation energy": 0.219}}, {"method": "r²SCAN", "program": "our DFT code", "values": {"formation energy": -3.275, "cohesive energy": 6.44}, "minus_measured": {"formation energy": -0.024, "cohesive energy": 0.16}, "vCPU_hours": 0.19, "longest_run": "Our DFT code, r²SCAN relaxation (16 atoms, 48 k-points, 5 steps): 55 s on 4 vCPUs (Intel Xeon)", "notes_on_the_results": {"notes": ["Its formation energy is from hcp Mg (space group P6_3/mmc), ω-Ti (space group P6/mmm, lower in r²SCAN than its usual form) and O₂ molecules."]}}, {"method": "r²SCAN", "program": "VASP 6.6.1", "values": {"formation energy": -3.294, "cohesive energy": 6.43}, "minus_measured": {"formation energy": -0.043, "cohesive energy": 0.15}, "notes_on_the_results": {"notes": ["Its formation energy is from hcp Mg (space group P6_3/mmc), ω-Ti (space group P6/mmm, lower in r²SCAN than its usual form) and O₂ molecules."]}}, {"method": "r²SCAN", "program": "ABINIT 10.8.3", "notes": ["With this program's PAW files, the formation energies of some oxides, nitrides and fluorides lay 0.04 to 0.07 eV per atom from another program's in tests."], "values": {"formation energy": -3.264}, "minus_measured": {"formation energy": -0.013}, "notes_on_the_results": {"notes": ["Its formation energy is from hcp Mg (space group P6_3/mmc), ω-Ti (space group P6/mmm, lower in r²SCAN than its usual form) and O₂ molecules."]}}, {"method": "r²SCAN+D3", "program": "our DFT code", "values": {"formation energy": -3.293}, "minus_measured": {"formation energy": -0.042}, "vCPU_hours": 0.17, "longest_run": "Our DFT code, r²SCAN+D3 relaxation (16 atoms, 48 k-points, 7 steps): 73 s on 4 vCPUs (Intel Xeon)"}, {"method": "r²SCAN+D4", "program": "our DFT code", "values": {"formation energy": -3.324}, "minus_measured": {"formation energy": -0.073}, "vCPU_hours": 0.22, "longest_run": "Our DFT code, r²SCAN+D4 relaxation (16 atoms, 48 k-points, 6 steps): 66 s on 4 vCPUs (Intel Xeon)"}, {"method": "r²SCAN+rVV10", "program": "our DFT code", "values": {"formation energy": -3.318, "cohesive energy": 6.55}, "minus_measured": {"formation energy": -0.067, "cohesive energy": 0.27}, "vCPU_hours": 0.18, "longest_run": "Our DFT code, r²SCAN+rVV10 relaxation (16 atoms, 48 k-points, 7 steps): 57 s on 4 vCPUs (Intel Xeon)", "notes_on_the_results": {"notes": ["Its formation energy is from hcp Mg (space group P6_3/mmc), ω-Ti (space group P6/mmm, lower in r²SCAN+rVV10 than its usual form) and O₂ molecules."]}}, {"method": "SCAN", "program": "VASP 6.6.1", "values": {"formation energy": -3.327}, "minus_measured": {"formation energy": -0.076}, "notes_on_the_results": {"notes": ["Its formation energy is from hcp Mg (space group P6_3/mmc), ω-Ti (space group P6/mmm, ferrimagnetic in SCAN, unlike the real metal; SCAN puts this form 27 meV per atom lower than hcp Ti) and O₂ molecules."]}}], "hybrid functionals": [{"method": "B3LYP", "program": "our DFT code", "values": {}, "minus_measured": {}, "vCPU_hours": 0.8, "longest_run": "Our DFT code, B3LYP relaxation (16 atoms, 24 k-points, 7 steps): 1.8 min on 16 vCPUs (Intel Xeon)"}, {"method": "HSE06", "program": "our DFT code", "values": {"formation energy": -3.147}, "minus_measured": {"formation energy": 0.104}, "vCPU_hours": 0.68, "longest_run": "Our DFT code, HSE06 relaxation (16 atoms, 24 k-points, 5 steps): 80 s on 16 vCPUs (Intel Xeon)", "notes_on_the_results": {"notes": ["Its formation energy is from hcp Mg (space group P6_3/mmc), ω-Ti (space group P6/mmm, ferrimagnetic in the lowest state that our search found in HSE06, unlike the real metal; HSE06 puts this form 38 meV per atom lower than hcp Ti) and O₂ molecules."]}}, {"method": "HSE06", "program": "VASP 6.6.1", "values": {"formation energy": -3.151}, "minus_measured": {"formation energy": 0.1}, "notes_on_the_results": {"notes": ["Its formation energy is from hcp Mg (space group P6_3/mmc), ω-Ti (space group P6/mmm, antiferromagnetic in the lowest state that our search found in HSE06, unlike the real metal; HSE06 puts this form 54 meV per atom lower than hcp Ti) and O₂ molecules."]}}, {"method": "HSE06+D3", "program": "our DFT code", "values": {"formation energy": -3.156}, "minus_measured": {"formation energy": 0.095}, "vCPU_hours": 1.5, "longest_run": "Our DFT code, HSE06+D3 relaxation (16 atoms, 24 k-points, 5 steps): 3.1 min on 16 vCPUs (Intel Xeon)", "notes_on_the_results": {"notes": ["Its formation energy is from hcp Mg (space group P6_3/mmc), ω-Ti (space group P6/mmm, ferrimagnetic in the lowest state that our search found in HSE06+D3, unlike the real metal; HSE06+D3 puts this form 37 meV per atom lower than hcp Ti) and O₂ molecules."]}}, {"method": "HSEsol", "program": "our DFT code", "values": {"formation energy": -3.23}, "minus_measured": {"formation energy": 0.021}, "vCPU_hours": 1.0, "longest_run": "Our DFT code, HSEsol relaxation (16 atoms, 24 k-points, 6 steps): 1.7 min on 16 vCPUs (Intel Xeon)", "notes_on_the_results": {"notes": ["Its formation energy is from hcp Mg (space group P6_3/mmc), ω-Ti (space group P6/mmm, ferrimagnetic in the lowest state that our search found in HSEsol, unlike the real metal; HSEsol puts this form 27 meV per atom lower than hcp Ti) and O₂ molecules."]}}, {"method": "PBE0", "program": "our DFT code", "values": {}, "minus_measured": {}, "vCPU_hours": 1.2, "longest_run": "Our DFT code, PBE0 relaxation (16 atoms, 24 k-points, 5 steps): 3.1 min on 16 vCPUs (Intel Xeon)"}, {"method": "r²SCAN0", "program": "our DFT code", "values": {}, "minus_measured": {}, "vCPU_hours": 1.7, "longest_run": "Our DFT code, r²SCAN0 relaxation (16 atoms, 24 k-points, 5 steps): 4.3 min on 16 vCPUs (Intel Xeon)"}, {"method": "r²SCANh", "program": "our DFT code", "values": {}, "minus_measured": {}, "vCPU_hours": 1.2, "longest_run": "Our DFT code, r²SCANh relaxation (16 atoms, 24 k-points, 4 steps): 2.9 min on 16 vCPUs (Intel Xeon)"}], "the RPA": [{"method": "RPA", "program": "VASP 6.6.1", "structure_from": "r²SCAN", "qualified_as": {"formation energy": "from hcp Ti"}, "uncertainty_of_the_calculation": {"formation energy": 0.03, "cohesive energy": 0.16}, "notes": ["The RPA's orbitals, r²SCAN's and not PBEsol's, were chosen here partly because they matched measured energies and volumes slightly better, in tests that may have included this crystal."], "values": {"formation energy": -3.19, "cohesive energy": 6.04}, "minus_measured": {"formation energy": 0.06, "cohesive energy": -0.24}}], "quantum Monte Carlo and coupled clusters": [{"method": "diffusion Monte Carlo", "program": "QMCPACK 4.4.0; Quantum ESPRESSO 7.5", "structure_from": "r²SCAN", "uncertainty_of_the_calculation": {"cohesive energy": 0.08}, "notes": ["In our tests, compounds of Ti were bound too weakly, by up to 0.8 eV for each such atom, so the cohesive energy of MgTi₂O₅ may be up to 0.20 eV per atom too low, beyond its error."], "values": {"cohesive energy": 6.22}, "minus_measured": {"cohesive energy": -0.06}}]}, "without_a_value": [{"methods": ["AM05 in VASP"], "why": "It ran, and gave no value of this that we count. Its report says: Elemental O couldn't be calculated in AM05, so there is no formation energy."}, {"methods": ["r²SCAN-L in VASP"], "why": "Our set-up doesn't run it."}, {"methods": ["OFR2 in VASP"], "why": "Our set-up doesn't run it."}, {"methods": ["AFQMC on cohesion, on r²SCAN in our DFT code"], "why": "It gave no result. Our DFT code calculated the energy by auxiliary-field quantum Monte Carlo (AFQMC) for the structure that r²SCAN relaxed, in a supercell of 16 atoms at one k-point, with a basis made from PBEsol's orbitals. VASP carried it to the infinite crystal by the random-phase approximation (RPA) on Hartree–Fock orbitals. There is no value, since the walk, which has no constraint, lost its mean phase in this supercell, so that its energy may be off by more than its error. Its energies give a cohesive energy of 6.25 ± 0.12 eV per atom, which is too unsure to count as a value. On the same structure, Hartree–Fock gives 3.84 eV per atom, and with the RPA's correlation on its orbitals it gives 5.73."}]}